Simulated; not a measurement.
{"formula": "NbFeSb", "space_group": "F-43m", "property": "thermal expansion", "units": {"mean linear thermal expansion": "10⁻⁶/K"}, "notes": ["The starting structure is a calculated one from the Materials Project, with 3 atoms in the primitive cell.", "A method without structure_from relaxed the crystal itself. Its time sums all of its runs on this crystal, with any search of magnetic orders. A method with structure_from starts from that ground state, whose runs its time leaves out, and so does one with relaxed_again_from, which then relaxes the crystal by its own method. Runs on elements and free atoms, which many crystals share, are mostly left out too. Machines differ, so like runs' times can differ severalfold. K-points are counted before symmetry."], "notes_on_several_methods": [{"methods": "all", "note": "This first-order formula was chosen here over the full quasi-harmonic one because it matched measured expansions better, and this crystal may have been among those compared."}], "measured": [{"quantity": "mean linear thermal expansion", "value": 8, "conditions": "a mean over the range, from 300 to 1,073 K, by x-ray diffraction, on a powder", "source": "Silpawilawan, thesis, 2020"}], "calculated": {"learned potentials": [{"method": "PET-MAD, quasi-harmonic to first order, on a structure that the potential relaxed and DFT didn't", "program": "the learned potential PET-MAD", "relaxed_again_from": "r²SCAN", "calculation": "quasi-harmonic phonons in a learned potential", "values": {"mean linear thermal expansion": 7.71}, "minus_measured": {"mean linear thermal expansion": -0.29}, "vCPU_hours": 0.066, "longest_run": "The learned potential PET-MAD, relaxation, and quasi-harmonic phonons in supercells (3-atom unit cell): 44 s on 4 vCPUs (AMD EPYC)"}, {"method": "PET-OMAD, quasi-harmonic to first order, on a structure that the potential relaxed and DFT didn't", "program": "the learned potential PET-OMAD", "relaxed_again_from": "r²SCAN", "calculation": "quasi-harmonic phonons in a learned potential", "values": {"mean linear thermal expansion": 7.78}, "minus_measured": {"mean linear thermal expansion": -0.22}, "vCPU_hours": 0.059, "longest_run": "The learned potential PET-OMAD, relaxation, and quasi-harmonic phonons in supercells (3-atom unit cell): 42 s on 4 vCPUs (AMD EPYC)"}, {"method": "PET-OMat, quasi-harmonic to first order, on a structure that the potential relaxed and DFT didn't", "program": "the learned potential PET-OMat", "relaxed_again_from": "r²SCAN", "calculation": "quasi-harmonic phonons in a learned potential", "values": {"mean linear thermal expansion": 7.53}, "minus_measured": {"mean linear thermal expansion": -0.47}, "vCPU_hours": 0.057, "longest_run": "The learned potential PET-OMat, relaxation, and quasi-harmonic phonons in supercells (3-atom unit cell): 41 s on 4 vCPUs (AMD EPYC)"}], "GGAs": [{"method": "PBEsol, quasi-harmonic to first order, on the crystal relaxed again in that", "program": "The DFT code; the learned potential PET-OMAD; the learned potential PET-MAD; the learned potential PET-OMat", "relaxed_again_from": "r²SCAN", "calculation": "quasi-harmonic phonons", "notes": ["Learned potentials only chose its wavevectors and screened its stability."], "values": {"mean linear thermal expansion": 7.12}, "minus_measured": {"mean linear thermal expansion": -0.88}, "vCPU_hours": 1.9, "longest_run": "PBEsol single point (12 atoms, 300 k-points): 71 s on 16 vCPUs (Intel Xeon)"}], "meta-GGAs": [{"method": "r²SCAN, quasi-harmonic to first order", "program": "The DFT code; the learned potential PET-OMAD; the learned potential PET-MAD; the learned potential PET-OMat", "structure_from": "r²SCAN", "calculation": "quasi-harmonic phonons", "notes": ["Learned potentials only chose its wavevectors and screened its stability."], "values": {"mean linear thermal expansion": 7.21}, "minus_measured": {"mean linear thermal expansion": -0.79}, "vCPU_hours": 2.6, "longest_run": "r²SCAN single point (12 atoms, 288 k-points): 62 s on 16 vCPUs (Intel Xeon)"}]}}